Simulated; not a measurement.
{"formula": "CdP4", "space_group": "P2_1/c", "property": "cell", "units": {"volume": "Å³ per atom", "a": "Å", "b": "Å", "c": "Å", "β": "degrees"}, "notes": ["The measured volume is a single paper's, mostly at room temperature, and other papers' can differ from it by 1 or 2%.", "A calculated cell leaves out zero-point and thermal expansion, unless its method names them.", "The starting structure is a measured one from the Crystallography Open Database, with 10 atoms in the primitive cell.", "The measured cell has been carried to the calculated one's setting, which needn't be its paper's.", "A method without structure_from relaxed the crystal itself. Its time sums all of its runs on this crystal, with any search of magnetic orders. A method with structure_from starts from that ground state, whose runs its time leaves out, and so does one with relaxed_again_from, which then relaxes the crystal by its own method. Runs on elements and free atoms, which many crystals share, are mostly left out too. Machines differ, so like runs' times can differ severalfold. K-points are counted before symmetry."], "measured": [{"quantity": "volume", "value": 20.67, "conditions": "at an unlisted temperature", "source": "Krebs et al., Zeitschrift für anorganische und allgemeine Chemie 285, 15, 1956; COD 1537549"}, {"quantity": "a", "value": 5.27, "conditions": "at an unlisted temperature", "source": "Krebs et al., Zeitschrift für anorganische und allgemeine Chemie 285, 15, 1956; COD 1537549"}, {"quantity": "b", "value": 5.19, "conditions": "at an unlisted temperature", "source": "Krebs et al., Zeitschrift für anorganische und allgemeine Chemie 285, 15, 1956; COD 1537549"}, {"quantity": "c", "value": 7.66, "conditions": "at an unlisted temperature", "source": "Krebs et al., Zeitschrift für anorganische und allgemeine Chemie 285, 15, 1956; COD 1537549"}, {"quantity": "β", "value": 99.47, "conditions": "at an unlisted temperature", "source": "Krebs et al., Zeitschrift für anorganische und allgemeine Chemie 285, 15, 1956; COD 1537549"}], "calculated": {"the local density approximation": [{"method": "LDA", "program": "our DFT code", "values": {"volume": 19.53, "a": 5.172, "b": 5.075, "c": 7.541, "β": 99.34}, "minus_measured": {"volume": -1.14, "a": -0.098, "b": -0.115, "c": -0.119, "β": -0.13}, "volume_above_measured_percent": -5.5, "vCPU_hours": 0.13, "longest_run": "Our DFT code, LDA relaxation (10 atoms, 90 k-points, 7 steps): 40 s on 4 vCPUs (Intel Xeon)"}], "GGAs": [{"method": "AM05", "program": "VASP 6.6.1", "values": {"volume": 20.18, "a": 5.244, "b": 5.124, "c": 7.612, "β": 99.32}, "minus_measured": {"volume": -0.49, "a": -0.026, "b": -0.066, "c": -0.048, "β": -0.15}, "volume_above_measured_percent": -2.3}, {"method": "BLYP", "program": "our DFT code", "values": {"volume": 22.75, "a": 5.475, "b": 5.34, "c": 7.911, "β": 100.45}, "minus_measured": {"volume": 2.08, "a": 0.205, "b": 0.15, "c": 0.251, "β": 0.98}, "volume_above_measured_percent": 10.1, "vCPU_hours": 0.13, "longest_run": "Our DFT code, BLYP relaxation (10 atoms, 90 k-points, 8 steps): 50 s on 4 vCPUs (Intel Xeon)"}, {"method": "PBE", "program": "VASP 6.6.1", "values": {"volume": 21.11, "a": 5.325, "b": 5.207, "c": 7.713, "β": 99.23}, "minus_measured": {"volume": 0.44, "a": 0.055, "b": 0.017, "c": 0.053, "β": -0.24}, "volume_above_measured_percent": 2.1}, {"method": "PBE", "program": "our DFT code", "values": {"volume": 21.1, "a": 5.326, "b": 5.206, "c": 7.711, "β": 99.27}, "minus_measured": {"volume": 0.43, "a": 0.056, "b": 0.016, "c": 0.051, "β": -0.2}, "volume_above_measured_percent": 2.1, "vCPU_hours": 0.12, "longest_run": "Our DFT code, PBE relaxation (10 atoms, 90 k-points, 7 steps): 44 s on 4 vCPUs (Intel Xeon)"}, {"method": "PBEsol", "program": "our DFT code", "values": {"volume": 20.07, "a": 5.225, "b": 5.12, "c": 7.597, "β": 99.15}, "minus_measured": {"volume": -0.6, "a": -0.045, "b": -0.07, "c": -0.063, "β": -0.32}, "volume_above_measured_percent": -2.9, "vCPU_hours": 0.13, "longest_run": "Our DFT code, PBEsol relaxation (10 atoms, 90 k-points, 6 steps): 38 s on 4 vCPUs (Intel Xeon)"}, {"method": "PBEsol", "program": "VASP 6.6.1", "values": {"volume": 20.07, "a": 5.224, "b": 5.119, "c": 7.601, "β": 99.15}, "minus_measured": {"volume": -0.6, "a": -0.046, "b": -0.071, "c": -0.059, "β": -0.32}, "volume_above_measured_percent": -2.9}, {"method": "revPBE", "program": "our DFT code", "values": {"volume": 21.67, "a": 5.383, "b": 5.252, "c": 7.77, "β": 99.42}, "minus_measured": {"volume": 1.0, "a": 0.113, "b": 0.062, "c": 0.11, "β": -0.05}, "volume_above_measured_percent": 4.9, "vCPU_hours": 0.12, "longest_run": "Our DFT code, revPBE relaxation (10 atoms, 90 k-points, 6 steps): 38 s on 4 vCPUs (Intel Xeon)"}, {"method": "RPBE", "program": "our DFT code", "values": {"volume": 21.9, "a": 5.405, "b": 5.27, "c": 7.793, "β": 99.46}, "minus_measured": {"volume": 1.23, "a": 0.135, "b": 0.08, "c": 0.133, "β": -0.01}, "volume_above_measured_percent": 6.0, "vCPU_hours": 0.12, "longest_run": "Our DFT code, RPBE relaxation (10 atoms, 90 k-points, 6 steps): 39 s on 4 vCPUs (Intel Xeon)"}], "GGAs with dispersion forces": [{"method": "BEEF-vdW", "program": "VASP 6.6.1", "values": {"volume": 21.34, "a": 5.36, "b": 5.218, "c": 7.732, "β": 99.37}, "minus_measured": {"volume": 0.67, "a": 0.09, "b": 0.028, "c": 0.072, "β": -0.1}, "volume_above_measured_percent": 3.3}, {"method": "optB86b-vdW", "program": "VASP 6.6.1", "values": {"volume": 20.57, "a": 5.272, "b": 5.163, "c": 7.662, "β": 99.43}, "minus_measured": {"volume": -0.1, "a": 0.002, "b": -0.027, "c": 0.002, "β": -0.04}, "volume_above_measured_percent": -0.5}, {"method": "optB88-vdW", "program": "VASP 6.6.1", "values": {"volume": 21.01, "a": 5.309, "b": 5.2, "c": 7.716, "β": 99.51}, "minus_measured": {"volume": 0.34, "a": 0.039, "b": 0.01, "c": 0.056, "β": 0.04}, "volume_above_measured_percent": 1.7}, {"method": "PBE+D3", "program": "our DFT code", "values": {"volume": 20.05, "a": 5.228, "b": 5.112, "c": 7.601, "β": 99.37}, "minus_measured": {"volume": -0.62, "a": -0.042, "b": -0.078, "c": -0.059, "β": -0.1}, "volume_above_measured_percent": -3.0, "vCPU_hours": 0.11, "longest_run": "Our DFT code, PBE+D3 relaxation (10 atoms, 90 k-points, 6 steps): 22 s on 4 vCPUs (AMD EPYC)"}, {"method": "rev-vdW-DF2", "program": "VASP 6.6.1", "values": {"volume": 20.63, "a": 5.278, "b": 5.167, "c": 7.668, "β": 99.42}, "minus_measured": {"volume": -0.04, "a": 0.008, "b": -0.023, "c": 0.008, "β": -0.05}, "volume_above_measured_percent": -0.2}, {"method": "revPBE+D3", "program": "our DFT code", "values": {"volume": 19.5, "a": 5.185, "b": 5.06, "c": 7.539, "β": 99.68}, "minus_measured": {"volume": -1.17, "a": -0.085, "b": -0.13, "c": -0.121, "β": 0.21}, "volume_above_measured_percent": -5.7, "vCPU_hours": 0.12, "longest_run": "Our DFT code, revPBE+D3 relaxation (10 atoms, 90 k-points, 8 steps): 29 s on 4 vCPUs (AMD EPYC)"}, {"method": "rVV10", "program": "VASP 6.6.1", "values": {"volume": 21.37, "a": 5.332, "b": 5.232, "c": 7.77, "β": 99.77}, "minus_measured": {"volume": 0.7, "a": 0.062, "b": 0.042, "c": 0.11, "β": 0.3}, "volume_above_measured_percent": 3.4}, {"method": "vdW-DF-cx", "program": "VASP 6.6.1", "values": {"volume": 20.24, "a": 5.24, "b": 5.135, "c": 7.624, "β": 99.36}, "minus_measured": {"volume": -0.43, "a": -0.03, "b": -0.055, "c": -0.036, "β": -0.11}, "volume_above_measured_percent": -2.1}, {"method": "vdW-DF2", "program": "VASP 6.6.1", "values": {"volume": 22.99, "a": 5.49, "b": 5.355, "c": 7.945, "β": 100.21}, "minus_measured": {"volume": 2.32, "a": 0.22, "b": 0.165, "c": 0.285, "β": 0.74}, "volume_above_measured_percent": 11.2}, {"method": "vdW-DF3-opt2", "program": "VASP 6.6.1", "values": {"volume": 20.52, "a": 5.268, "b": 5.157, "c": 7.655, "β": 99.42}, "minus_measured": {"volume": -0.15, "a": -0.002, "b": -0.033, "c": -0.005, "β": -0.05}, "volume_above_measured_percent": -0.7}], "meta-GGAs": [{"method": "LAK", "program": "VASP 6.6.1", "values": {"volume": 21.57, "a": 5.391, "b": 5.24, "c": 7.738, "β": 99.26}, "minus_measured": {"volume": 0.9, "a": 0.121, "b": 0.05, "c": 0.078, "β": -0.21}, "volume_above_measured_percent": 4.4}, {"method": "MS2", "program": "VASP 6.6.1", "values": {"volume": 20.41, "a": 5.274, "b": 5.148, "c": 7.612, "β": 98.98}, "minus_measured": {"volume": -0.26, "a": 0.004, "b": -0.042, "c": -0.048, "β": -0.49}, "volume_above_measured_percent": -1.2}, {"method": "OFR2", "program": "VASP 6.6.1", "values": {"volume": 20.33, "a": 5.249, "b": 5.146, "c": 7.626, "β": 99.18}, "minus_measured": {"volume": -0.34, "a": -0.021, "b": -0.044, "c": -0.034, "β": -0.29}, "volume_above_measured_percent": -1.6}, {"method": "revTPSS", "program": "VASP 6.6.1", "values": {"volume": 20.51, "a": 5.28, "b": 5.156, "c": 7.627, "β": 98.98}, "minus_measured": {"volume": -0.16, "a": 0.01, "b": -0.034, "c": -0.033, "β": -0.49}, "volume_above_measured_percent": -0.8}, {"method": "r²SCAN", "program": "our DFT code", "values": {"volume": 20.69, "a": 5.29, "b": 5.176, "c": 7.662, "β": 99.48}, "minus_measured": {"volume": 0.02, "a": 0.02, "b": -0.014, "c": 0.002, "β": 0.01}, "volume_above_measured_percent": 0.1, "vCPU_hours": 0.19, "longest_run": "Our DFT code, r²SCAN single point (10 atoms, 48 k-points, spin-polarised): 26 s on 4 vCPUs (Intel Xeon)"}, {"method": "r²SCAN", "program": "VASP 6.6.1", "values": {"volume": 20.65, "a": 5.285, "b": 5.174, "c": 7.656, "β": 99.37}, "minus_measured": {"volume": -0.02, "a": 0.015, "b": -0.016, "c": -0.004, "β": -0.1}, "volume_above_measured_percent": -0.1}, {"method": "r²SCAN", "program": "ABINIT 10.8.3", "values": {"volume": 20.7, "a": 5.29, "b": 5.174, "c": 7.669, "β": 99.51}, "minus_measured": {"volume": 0.03, "a": 0.02, "b": -0.016, "c": 0.009, "β": 0.04}, "volume_above_measured_percent": 0.2}, {"method": "r²SCAN+D3", "program": "our DFT code", "values": {"volume": 20.27, "a": 5.247, "b": 5.139, "c": 7.618, "β": 99.42}, "minus_measured": {"volume": -0.4, "a": -0.023, "b": -0.051, "c": -0.042, "β": -0.05}, "volume_above_measured_percent": -1.9, "vCPU_hours": 0.18, "longest_run": "Our DFT code, r²SCAN+D3 single point (10 atoms, 192 k-points): 23 s on 4 vCPUs (Intel Xeon)"}, {"method": "r²SCAN+D4", "program": "our DFT code", "values": {"volume": 20.37, "a": 5.257, "b": 5.149, "c": 7.629, "β": 99.43}, "minus_measured": {"volume": -0.3, "a": -0.013, "b": -0.041, "c": -0.031, "β": -0.04}, "volume_above_measured_percent": -1.4, "vCPU_hours": 0.17, "longest_run": "Our DFT code, r²SCAN+D4 single point (10 atoms, 48 k-points, spin-polarised): 19 s on 4 vCPUs (AMD EPYC)"}, {"method": "r²SCAN+rVV10", "program": "our DFT code", "values": {"volume": 20.4, "a": 5.259, "b": 5.152, "c": 7.634, "β": 99.42}, "minus_measured": {"volume": -0.27, "a": -0.011, "b": -0.038, "c": -0.026, "β": -0.05}, "volume_above_measured_percent": -1.3, "vCPU_hours": 0.26, "longest_run": "Our DFT code, r²SCAN+rVV10 single point (10 atoms, 48 k-points, spin-polarised): 42 s on 4 vCPUs (Intel Xeon)"}, {"method": "r²SCAN-L", "program": "VASP 6.6.1", "values": {"volume": 20.75, "a": 5.296, "b": 5.176, "c": 7.671, "β": 99.25}, "minus_measured": {"volume": 0.08, "a": 0.026, "b": -0.014, "c": 0.011, "β": -0.22}, "volume_above_measured_percent": 0.4}, {"method": "SCAN", "program": "VASP 6.6.1", "values": {"volume": 20.52, "a": 5.281, "b": 5.159, "c": 7.64, "β": 99.58}, "minus_measured": {"volume": -0.15, "a": 0.011, "b": -0.031, "c": -0.02, "β": 0.11}, "volume_above_measured_percent": -0.7}], "hybrid functionals": [{"method": "B3LYP", "program": "our DFT code", "values": {"volume": 21.88, "a": 5.404, "b": 5.273, "c": 7.791, "β": 99.8}, "minus_measured": {"volume": 1.21, "a": 0.134, "b": 0.083, "c": 0.131, "β": 0.33}, "volume_above_measured_percent": 5.9, "vCPU_hours": 2.8, "longest_run": "Our DFT code, B3LYP relaxation (10 atoms, 48 k-points, 7 steps): 8.3 min on 16 vCPUs (Intel Xeon)"}, {"method": "HSE06", "program": "our DFT code", "values": {"volume": 20.66, "a": 5.295, "b": 5.168, "c": 7.645, "β": 99.03}, "minus_measured": {"volume": -0.01, "a": 0.025, "b": -0.022, "c": -0.015, "β": -0.44}, "volume_above_measured_percent": 0.0, "vCPU_hours": 0.95, "longest_run": "Our DFT code, HSE06 relaxation (10 atoms, 48 k-points, 4 steps): 98 s on 16 vCPUs (AMD EPYC)"}, {"method": "HSE06", "program": "VASP 6.6.1", "values": {"volume": 20.64, "a": 5.291, "b": 5.173, "c": 7.639, "β": 99.23}, "minus_measured": {"volume": -0.03, "a": 0.021, "b": -0.017, "c": -0.021, "β": -0.24}, "volume_above_measured_percent": -0.1}, {"method": "HSE06+D3", "program": "our DFT code", "values": {"volume": 19.66, "a": 5.198, "b": 5.079, "c": 7.542, "β": 99.18}, "minus_measured": {"volume": -1.01, "a": -0.072, "b": -0.111, "c": -0.118, "β": -0.29}, "volume_above_measured_percent": -4.9, "vCPU_hours": 1.4, "longest_run": "Our DFT code, HSE06+D3 relaxation (10 atoms, 48 k-points, 5 steps): 3.2 min on 16 vCPUs (Intel Xeon)"}, {"method": "HSEsol", "program": "our DFT code", "values": {"volume": 20.03, "a": 5.233, "b": 5.116, "c": 7.577, "β": 99.11}, "minus_measured": {"volume": -0.64, "a": -0.037, "b": -0.074, "c": -0.083, "β": -0.36}, "volume_above_measured_percent": -3.1, "vCPU_hours": 1.4, "longest_run": "Our DFT code, HSEsol single point with band energies (10 atoms, 72 k-points, bands at 3 k-points): 2.6 min on 16 vCPUs (Intel Xeon)"}, {"method": "PBE0", "program": "our DFT code", "values": {"volume": 20.62, "a": 5.29, "b": 5.166, "c": 7.64, "β": 99.01}, "minus_measured": {"volume": -0.05, "a": 0.02, "b": -0.024, "c": -0.02, "β": -0.46}, "volume_above_measured_percent": -0.2, "vCPU_hours": 1.4, "longest_run": "Our DFT code, PBE0 relaxation (10 atoms, 48 k-points, 4 steps): 2.8 min on 16 vCPUs (AMD EPYC)"}, {"method": "r²SCAN0", "program": "our DFT code", "values": {"volume": 20.49, "a": 5.279, "b": 5.159, "c": 7.62, "β": 99.13}, "minus_measured": {"volume": -0.18, "a": 0.009, "b": -0.031, "c": -0.04, "β": -0.34}, "volume_above_measured_percent": -0.9, "vCPU_hours": 1.3, "longest_run": "Our DFT code, r²SCAN0 relaxation (10 atoms, 48 k-points, 4 steps): 2.5 min on 16 vCPUs (AMD EPYC)"}, {"method": "r²SCANh", "program": "our DFT code", "values": {"volume": 20.61, "a": 5.285, "b": 5.17, "c": 7.644, "β": 99.31}, "minus_measured": {"volume": -0.06, "a": 0.015, "b": -0.02, "c": -0.016, "β": -0.16}, "volume_above_measured_percent": -0.3, "vCPU_hours": 1.1, "longest_run": "Our DFT code, r²SCANh single point with band energies (10 atoms, 72 k-points, bands at 6 k-points): 89 s on 16 vCPUs (AMD EPYC)"}]}}